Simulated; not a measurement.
{"formula": "LaNbO4", "space_group": "C2/c", "property": "cell", "units": {"volume": "Å³ per atom", "a": "Å", "b": "Å", "c": "Å", "β": "degrees"}, "notes": ["The measured volume is a single paper's, mostly at room temperature, and other papers' can differ from it by 1 or 2%.", "A calculated cell leaves out zero-point and thermal expansion, unless its method names them.", "The starting structure is a measured one from the Crystallography Open Database, with 12 atoms in the primitive cell.", "The measured cell has been carried to the calculated one's setting, which needn't be its paper's.", "A method without structure_from relaxed the crystal itself. Its time sums all of its runs on this crystal, with any search of magnetic orders. A method with structure_from starts from that ground state, whose runs its time leaves out, and so does one with relaxed_again_from, which then relaxes the crystal by its own method. Runs on elements and free atoms, which many crystals share, are mostly left out too. Machines differ, so like runs' times can differ severalfold. K-points are counted before symmetry."], "measured": [{"quantity": "volume", "value": 13.95, "conditions": "at an unlisted temperature", "source": "Physica Status Solidi, Sectio A: Applied Research 50, 695, 1978; COD 1525401"}, {"quantity": "a", "value": 7.358, "conditions": "at an unlisted temperature", "source": "Physica Status Solidi, Sectio A: Applied Research 50, 695, 1978; COD 1525401"}, {"quantity": "b", "value": 11.542, "conditions": "at an unlisted temperature", "source": "Physica Status Solidi, Sectio A: Applied Research 50, 695, 1978; COD 1525401"}, {"quantity": "c", "value": 5.216, "conditions": "at an unlisted temperature", "source": "Physica Status Solidi, Sectio A: Applied Research 50, 695, 1978; COD 1525401"}, {"quantity": "β", "value": 130.93, "conditions": "at an unlisted temperature", "source": "Physica Status Solidi, Sectio A: Applied Research 50, 695, 1978; COD 1525401"}], "calculated": {"the local density approximation": [{"method": "LDA", "program": "dft", "values": {"volume": 13.18, "a": 7.158, "b": 11.266, "c": 5.101, "β": 129.74}, "minus_measured": {"volume": -0.77, "a": -0.2, "b": -0.276, "c": -0.115, "β": -1.19}, "volume_above_measured_percent": -5.5, "vCPU_hours": 0.04, "longest_run": "LDA relaxation (12 atoms, 60 k-points, 8 steps): 10 s on 4 vCPUs (Intel Xeon)"}], "GGAs": [{"method": "BLYP", "program": "dft", "values": {"volume": 14.99}, "minus_measured": {"volume": 1.04}, "volume_above_measured_percent": 7.5, "vCPU_hours": 0.086, "longest_run": "BLYP relaxation (12 atoms, 60 k-points, 8 steps): 15 s on 4 vCPUs (Intel Xeon)"}, {"method": "PBE", "program": "dft", "values": {"volume": 14.44}, "minus_measured": {"volume": 0.49}, "volume_above_measured_percent": 3.5, "vCPU_hours": 0.1, "longest_run": "PBE relaxation (12 atoms, 60 k-points, 7 steps): 15 s on 4 vCPUs (Intel Xeon)"}, {"method": "PBEsol", "program": "dft", "values": {"volume": 13.58, "a": 7.248, "b": 11.421, "c": 5.157, "β": 130.24}, "minus_measured": {"volume": -0.37, "a": -0.11, "b": -0.121, "c": -0.059, "β": -0.69}, "volume_above_measured_percent": -2.6, "vCPU_hours": 0.06, "longest_run": "PBEsol single point (12 atoms, 224 k-points): 13 s on 4 vCPUs (Intel Xeon)"}, {"method": "revPBE", "program": "dft", "values": {"volume": 14.78}, "minus_measured": {"volume": 0.83}, "volume_above_measured_percent": 6.0, "vCPU_hours": 0.071, "longest_run": "revPBE single point with band energies (12 atoms, 60 k-points, bands at 95 k-points): 14 s on 4 vCPUs (Intel Xeon)"}, {"method": "RPBE", "program": "dft", "values": {"volume": 14.91}, "minus_measured": {"volume": 0.96}, "volume_above_measured_percent": 6.9, "vCPU_hours": 0.074, "longest_run": "RPBE relaxation (12 atoms, 60 k-points, 9 steps): 14 s on 4 vCPUs (Intel Xeon)"}], "GGAs with dispersion forces": [{"method": "PBE+D3", "program": "dft", "values": {"volume": 13.95, "a": 7.402, "b": 11.55, "c": 5.245, "β": 131.71}, "minus_measured": {"volume": 0.0, "a": 0.044, "b": 0.008, "c": 0.029, "β": 0.78}, "volume_above_measured_percent": 0.0, "vCPU_hours": 0.056, "longest_run": "PBE+D3 relaxation (12 atoms, 60 k-points, 7 steps): 14 s on 4 vCPUs (Intel Xeon)"}, {"method": "revPBE+D3", "program": "dft", "values": {"volume": 14.13}, "minus_measured": {"volume": 0.18}, "volume_above_measured_percent": 1.3, "vCPU_hours": 0.082, "longest_run": "revPBE+D3 single point with band energies (12 atoms, 60 k-points, bands at 125 k-points): 15 s on 4 vCPUs (Intel Xeon)"}], "meta-GGAs": [{"method": "r²SCAN", "program": "dft", "values": {"volume": 13.99, "a": 7.401, "b": 11.563, "c": 5.241, "β": 131.53}, "minus_measured": {"volume": 0.04, "a": 0.043, "b": 0.021, "c": 0.025, "β": 0.6}, "volume_above_measured_percent": 0.3, "vCPU_hours": 0.071, "longest_run": "r²SCAN single point with band energies (12 atoms, 60 k-points, bands at 119 k-points): 17 s on 4 vCPUs (Intel Xeon 6975P-C)"}, {"method": "r²SCAN+D3", "program": "dft", "values": {"volume": 13.8, "a": 7.338, "b": 11.49, "c": 5.202, "β": 130.95}, "minus_measured": {"volume": -0.15, "a": -0.02, "b": -0.052, "c": -0.014, "β": 0.02}, "volume_above_measured_percent": -1.0, "vCPU_hours": 0.078, "longest_run": "r²SCAN+D3 relaxation (12 atoms, 60 k-points, 7 steps): 13 s on 4 vCPUs (Intel Xeon)"}, {"method": "r²SCAN+D4", "program": "dft", "values": {"volume": 13.86, "a": 7.364, "b": 11.511, "c": 5.217, "β": 131.25}, "minus_measured": {"volume": -0.09, "a": 0.006, "b": -0.031, "c": 0.001, "β": 0.32}, "volume_above_measured_percent": -0.6, "vCPU_hours": 0.093, "longest_run": "r²SCAN+D4 relaxation (12 atoms, 60 k-points, 7 steps): 15 s on 4 vCPUs (Intel Xeon)"}, {"method": "r²SCAN+rVV10", "program": "dft", "values": {"volume": 13.77, "a": 7.324, "b": 11.474, "c": 5.193, "β": 130.76}, "minus_measured": {"volume": -0.18, "a": -0.034, "b": -0.068, "c": -0.023, "β": -0.17}, "volume_above_measured_percent": -1.2, "vCPU_hours": 0.21, "longest_run": "r²SCAN+rVV10 single point (12 atoms, 224 k-points): 27 s on 16 vCPUs (Intel Xeon)"}], "hybrid functionals": [{"method": "B3LYP", "program": "dft", "values": {"volume": 14.59}, "minus_measured": {"volume": 0.64}, "volume_above_measured_percent": 4.6, "vCPU_hours": 0.25, "longest_run": "B3LYP relaxation (12 atoms, 3×3×3 k-mesh, 7 steps): 21 s on 16 vCPUs (AMD EPYC)"}, {"method": "HSE06", "program": "dft", "values": {"volume": 14.1}, "minus_measured": {"volume": 0.15}, "volume_above_measured_percent": 1.1, "vCPU_hours": 0.3, "longest_run": "HSE06 relaxation (12 atoms, 3×3×3 k-mesh, 12 steps): 36 s on 16 vCPUs (AMD EPYC)"}, {"method": "HSE06+D3", "program": "dft", "values": {"volume": 13.43, "a": 7.241, "b": 11.366, "c": 5.142, "β": 130.38}, "minus_measured": {"volume": -0.52, "a": -0.117, "b": -0.176, "c": -0.074, "β": -0.55}, "volume_above_measured_percent": -3.7, "vCPU_hours": 0.5, "longest_run": "HSE06+D3 relaxation (12 atoms, 3×3×3 k-mesh, 7 steps): 35 s on 16 vCPUs (Intel Xeon)"}, {"method": "HSEsol", "program": "dft", "values": {"volume": 13.43, "a": 7.22, "b": 11.373, "c": 5.129, "β": 130.08}, "minus_measured": {"volume": -0.52, "a": -0.138, "b": -0.169, "c": -0.087, "β": -0.85}, "volume_above_measured_percent": -3.7, "vCPU_hours": 0.8, "longest_run": "HSEsol relaxation (12 atoms, 3×3×3 k-mesh, 11 steps): 2.1 min on 16 vCPUs (AMD EPYC)"}, {"method": "PBE0", "program": "dft", "values": {"volume": 13.91, "a": 7.384, "b": 11.56, "c": 5.228, "β": 131.56}, "minus_measured": {"volume": -0.04, "a": 0.026, "b": 0.018, "c": 0.012, "β": 0.63}, "volume_above_measured_percent": -0.2, "vCPU_hours": 0.24, "longest_run": "PBE0 relaxation (12 atoms, 3×3×3 k-mesh, 6 steps): 17 s on 16 vCPUs (AMD EPYC)"}, {"method": "r²SCAN0", "program": "dft", "values": {"volume": 13.76, "a": 7.33, "b": 11.49, "c": 5.191, "β": 130.96}, "minus_measured": {"volume": -0.19, "a": -0.028, "b": -0.052, "c": -0.025, "β": 0.03}, "volume_above_measured_percent": -1.4, "vCPU_hours": 0.23, "longest_run": "r²SCAN0 relaxation (12 atoms, 3×3×3 k-mesh, 7 steps): 22 s on 16 vCPUs (AMD EPYC)"}, {"method": "r²SCANh", "program": "dft", "values": {"volume": 13.9, "a": 7.376, "b": 11.535, "c": 5.223, "β": 131.36}, "minus_measured": {"volume": -0.05, "a": 0.018, "b": -0.007, "c": 0.007, "β": 0.43}, "volume_above_measured_percent": -0.3, "vCPU_hours": 0.22, "longest_run": "r²SCANh relaxation (12 atoms, 3×3×3 k-mesh, 6 steps): 18 s on 16 vCPUs (AMD EPYC)"}]}, "notes_on_the_results": {"notes_on_several_methods": [{"methods": ["BLYP", "PBE", "revPBE", "RPBE", "revPBE+D3", "B3LYP", "HSE06"], "note": "Its relaxed structure has space group I4_1/a."}]}}